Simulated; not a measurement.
{"formula": "AlN", "space_group": "P6_3mc", "property": "sound and Debye temperature", "units": {"longitudinal speed of sound": "km/s", "transverse speed of sound": "km/s", "Debye temperature": "K"}, "notes": ["The starting structure is a measured one from the Crystallography Open Database, with 4 atoms in the primitive cell.", "A method without structure_from relaxed the crystal itself. Its time sums all of its runs on this crystal, with any search of magnetic orders. A method with structure_from starts from that ground state, whose runs its time leaves out, and so does one with relaxed_again_from, which then relaxes the crystal by its own method. Runs on elements and free atoms, which many crystals share, are mostly left out too. Machines differ, so like runs' times can differ severalfold. K-points are counted before symmetry."], "measured": [{"quantity": "longitudinal speed of sound", "value": 10.92, "conditions": "from the single-crystal elastic constants", "source": "assessed by Råsander and Moram, arXiv:1804.06924, 2018"}, {"quantity": "transverse speed of sound", "value": 6.4, "conditions": "from the single-crystal elastic constants", "source": "assessed by Råsander and Moram, arXiv:1804.06924, 2018"}, {"quantity": "Debye temperature", "value": 966, "conditions": "from the single-crystal elastic constants", "source": "assessed by Råsander and Moram, arXiv:1804.06924, 2018"}], "calculated": {"hybrid functionals": [{"method": "B3LYP, from the polycrystal's moduli", "program": "dft", "structure_from": "B3LYP", "calculation": "small strains in a hybrid", "notes": ["The DFT code strained the relaxed crystal in B3LYP. Its stresses are corrected for a coarse k-mesh by runs of r²SCAN."], "values": {"Debye temperature": 980}, "minus_measured": {"Debye temperature": 14}, "vCPU_hours": 0.22, "longest_run": "B3LYP relaxation in a fixed cell for the elastic constants (4 atoms, 75 k-points, 3 steps): 15 s on 16 vCPUs (Intel Xeon)"}, {"method": "HSE06+D3, from the polycrystal's moduli", "program": "dft", "structure_from": "HSE06+D3", "calculation": "small strains in HSE06", "notes": ["The DFT code strained the relaxed crystal in HSE06+D3. Its stresses are corrected for a coarse k-mesh by runs of r²SCAN+rVV10."], "values": {"Debye temperature": 957}, "minus_measured": {"Debye temperature": -9}, "vCPU_hours": 0.6, "longest_run": "r²SCAN+rVV10 relaxation in a fixed cell for the elastic constants (4 atoms, 600 k-points, 3 steps): 72 s on 4 vCPUs (Intel Xeon)"}, {"method": "HSE06, from the polycrystal's moduli", "program": "dft", "structure_from": "HSE06", "calculation": "small strains in HSE06", "notes": ["The DFT code strained the relaxed crystal in HSE06. Its stresses are corrected for a coarse k-mesh by runs of r²SCAN."], "values": {"Debye temperature": 958}, "minus_measured": {"Debye temperature": -8}, "vCPU_hours": 0.23, "longest_run": "HSE06 relaxation in a fixed cell for the elastic constants (4 atoms, 100 k-points, 3 steps): 17 s on 16 vCPUs (Intel Xeon)"}, {"method": "HSEsol, from the polycrystal's moduli", "program": "dft", "structure_from": "HSEsol", "calculation": "small strains in a hybrid", "notes": ["The DFT code strained the relaxed crystal in HSEsol. Its stresses are corrected for a coarse k-mesh by runs of r²SCAN."], "values": {"Debye temperature": 955}, "minus_measured": {"Debye temperature": -11}, "vCPU_hours": 0.26, "longest_run": "HSEsol relaxation in a fixed cell for the elastic constants (4 atoms, 100 k-points, 3 steps): 18 s on 16 vCPUs (Intel Xeon)"}, {"method": "PBE0, from the polycrystal's moduli", "program": "dft", "structure_from": "PBE0", "calculation": "small strains in a hybrid", "notes": ["The DFT code strained the relaxed crystal in PBE0. Its stresses are corrected for a coarse k-mesh by runs of r²SCAN."], "values": {"Debye temperature": 958}, "minus_measured": {"Debye temperature": -8}, "vCPU_hours": 0.2, "longest_run": "PBE0 relaxation in a fixed cell for the elastic constants (4 atoms, 100 k-points, 1 step): 14 s on 16 vCPUs (Intel Xeon)"}, {"method": "r²SCAN0, from the polycrystal's moduli", "program": "dft", "structure_from": "r²SCAN0", "calculation": "small strains in a hybrid", "notes": ["The DFT code strained the relaxed crystal in r²SCAN0. Its stresses are corrected for a coarse k-mesh by runs of r²SCAN."], "values": {"Debye temperature": 984}, "minus_measured": {"Debye temperature": 18}, "vCPU_hours": 0.25, "longest_run": "r²SCAN0 relaxation in a fixed cell for the elastic constants (4 atoms, 100 k-points, 3 steps): 16 s on 16 vCPUs (AMD EPYC)"}, {"method": "r²SCANh, from the polycrystal's moduli", "program": "dft", "structure_from": "r²SCANh", "calculation": "small strains in a hybrid", "notes": ["The DFT code strained the relaxed crystal in r²SCANh. Its stresses are corrected for a coarse k-mesh by runs of r²SCAN."], "values": {"Debye temperature": 971}, "minus_measured": {"Debye temperature": 5}, "vCPU_hours": 0.23, "longest_run": "r²SCANh relaxation in a fixed cell for the elastic constants (4 atoms, 100 k-points, 3 steps): 17 s on 16 vCPUs (AMD EPYC)"}]}}